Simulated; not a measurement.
{"formula": "TeCl4", "space_group": "C2/c", "property": "cell", "units": {"volume": "Å³ per atom", "a": "Å", "b": "Å", "c": "Å", "β": "degrees"}, "notes": ["The measured volume is a single paper's, mostly at room temperature, and other papers' can differ from it by 1 or 2%.", "A calculated cell leaves out zero-point and thermal expansion, unless its method names them.", "The starting structure is a measured one from the Crystallography Open Database, with 40 atoms in the primitive cell.", "The measured cell has been carried to the calculated one's setting, which needn't be its paper's.", "A method without structure_from relaxed the crystal itself. Its time sums all of its runs on this crystal, with any search of magnetic orders. A method with structure_from starts from that ground state, whose runs its time leaves out, and so does one with relaxed_again_from, which then relaxes the crystal by its own method. Runs on elements and free atoms, which many crystals share, are mostly left out too. Machines differ, so like runs' times can differ severalfold. K-points are counted before symmetry."], "notes_on_several_methods": [{"methods": ["MACE-MPA-0 (a learned potential that was trained on PBE), at its own relaxed structure and not DFT's", "PET-MAD (a learned potential that was trained on r²SCAN), at its own relaxed structure and not DFT's", "PET-OMat (a learned potential that was trained on PBE), at its own relaxed structure and not DFT's", "PET-OMATPES (a learned potential that was trained on r²SCAN), at its own relaxed structure and not DFT's"], "note": "If its parts are held together only weakly, the volume can be far off, since the energy then changes little with the gaps between them and no potential has dispersion."}], "caution": "Some of these results are doubtful; see the notes after them.", "measured": [{"quantity": "volume", "value": 30.23, "conditions": "at an unlisted temperature", "source": "Buss and Krebs, Inorganic Chemistry 10, 2795, 1971; COD 4344202"}, {"quantity": "a", "value": 17.076, "conditions": "at an unlisted temperature", "source": "Buss and Krebs, Inorganic Chemistry 10, 2795, 1971; COD 4344202"}, {"quantity": "b", "value": 10.404, "conditions": "at an unlisted temperature", "source": "Buss and Krebs, Inorganic Chemistry 10, 2795, 1971; COD 4344202"}, {"quantity": "c", "value": 15.252, "conditions": "at an unlisted temperature", "source": "Buss and Krebs, Inorganic Chemistry 10, 2795, 1971; COD 4344202"}, {"quantity": "β", "value": 116.82, "conditions": "at an unlisted temperature", "source": "Buss and Krebs, Inorganic Chemistry 10, 2795, 1971; COD 4344202"}], "calculated": {"learned potentials": [{"method": "MACE-MPA-0 (a learned potential that was trained on PBE), at its own relaxed structure and not DFT's", "program": "UPET 0.3.1; MACE 0.3.16; ASE 3.30", "calculation": "a look by learned potentials", "values": {"volume": 36.61}, "minus_measured": {"volume": 6.38}, "vCPU_hours": 0.7, "longest_run": "The learned potentials MACE-MPA-0, PET-MAD, PET-OMat and PET-OMATPES, relaxation in each (40 atoms): 90 s on 4 vCPUs (AMD EPYC)", "time_is_shared_with": ["PET-MAD", "PET-OMATPES", "PET-OMat"]}, {"method": "PET-MAD (a learned potential that was trained on r²SCAN), at its own relaxed structure and not DFT's", "program": "UPET 0.3.1; MACE 0.3.16; ASE 3.30", "calculation": "a look by learned potentials", "values": {"volume": 31.53}, "minus_measured": {"volume": 1.3}, "vCPU_hours": 0.7, "longest_run": "The learned potentials MACE-MPA-0, PET-MAD, PET-OMat and PET-OMATPES, relaxation in each (40 atoms): 90 s on 4 vCPUs (AMD EPYC)", "time_is_shared_with": ["PET-OMATPES", "PET-OMat", "MACE-MPA-0"]}, {"method": "PET-OMat (a learned potential that was trained on PBE), at its own relaxed structure and not DFT's", "program": "UPET 0.3.1; MACE 0.3.16; ASE 3.30", "calculation": "a look by learned potentials", "values": {"volume": 38.14}, "minus_measured": {"volume": 7.91}, "vCPU_hours": 0.7, "longest_run": "The learned potentials MACE-MPA-0, PET-MAD, PET-OMat and PET-OMATPES, relaxation in each (40 atoms): 90 s on 4 vCPUs (AMD EPYC)", "time_is_shared_with": ["PET-MAD", "PET-OMATPES", "MACE-MPA-0"]}, {"method": "PET-OMATPES (a learned potential that was trained on r²SCAN), at its own relaxed structure and not DFT's", "program": "UPET 0.3.1; MACE 0.3.16; ASE 3.30", "calculation": "a look by learned potentials", "values": {"volume": 31.66}, "minus_measured": {"volume": 1.43}, "vCPU_hours": 0.7, "longest_run": "The learned potentials MACE-MPA-0, PET-MAD, PET-OMat and PET-OMATPES, relaxation in each (40 atoms): 90 s on 4 vCPUs (AMD EPYC)", "time_is_shared_with": ["PET-MAD", "PET-OMat", "MACE-MPA-0"]}], "the local density approximation": [{"method": "LDA", "program": "our DFT code", "values": {"volume": 26.85, "a": 16.281, "b": 10.154, "c": 14.553, "β": 116.78}, "minus_measured": {"volume": -3.38, "a": -0.795, "b": -0.25, "c": -0.699, "β": -0.04}, "volume_above_measured_percent": -11.2, "vCPU_hours": 0.8, "longest_run": "Our DFT code, LDA single point with band energies (40 atoms, 15 k-points, bands at 37 k-points): 48 s on 16 vCPUs (AMD EPYC)"}], "GGAs": [{"method": "BLYP", "program": "our DFT code", "caution": "Some of these results are doubtful; see the notes after them.", "values": {"volume": 129.69}, "minus_measured": {"volume": 99.46}, "volume_above_measured_percent": 329.1, "vCPU_hours": 1.9, "longest_run": "Our DFT code, BLYP relaxation (40 atoms, 15 k-points, 25 steps): 3.9 min on 16 vCPUs (AMD EPYC)"}, {"method": "PBE", "program": "VASP 6.6.1", "caution": "Some of these results are doubtful; see the notes after them.", "values": {"volume": 39.68, "a": 18.895, "b": 10.807, "c": 17.21, "β": 115.41}, "minus_measured": {"volume": 9.45, "a": 1.819, "b": 0.403, "c": 1.958, "β": -1.41}, "volume_above_measured_percent": 31.3}, {"method": "PBE", "program": "our DFT code", "caution": "Some of these results are doubtful; see the notes after them.", "values": {"volume": 40.0, "a": 18.626, "b": 10.729, "c": 17.374, "β": 112.84}, "minus_measured": {"volume": 9.77, "a": 1.55, "b": 0.325, "c": 2.122, "β": -3.98}, "volume_above_measured_percent": 32.3, "vCPU_hours": 0.85, "longest_run": "Our DFT code, PBE relaxation (40 atoms, 15 k-points, 13 steps): 64 s on 16 vCPUs (Intel Xeon)"}, {"method": "PBEsol", "program": "our DFT code", "values": {"volume": 33.41, "a": 17.648, "b": 10.708, "c": 15.751, "β": 116.11}, "minus_measured": {"volume": 3.18, "a": 0.572, "b": 0.304, "c": 0.499, "β": -0.71}, "volume_above_measured_percent": 10.5, "vCPU_hours": 0.77, "longest_run": "Our DFT code, PBEsol single point with band energies (40 atoms, 15 k-points, bands at 36 k-points): 51 s on 16 vCPUs (AMD EPYC)"}, {"method": "PBEsol", "program": "VASP 6.6.1", "values": {"volume": 33.25, "a": 17.595, "b": 10.727, "c": 15.723, "β": 116.32}, "minus_measured": {"volume": 3.02, "a": 0.519, "b": 0.323, "c": 0.471, "β": -0.5}, "volume_above_measured_percent": 10.0}, {"method": "revPBE", "program": "our DFT code", "caution": "Some of these results are doubtful; see the notes after them.", "values": {"volume": 54.63}, "minus_measured": {"volume": 24.4}, "volume_above_measured_percent": 80.7, "vCPU_hours": 1.2, "longest_run": "Our DFT code, revPBE relaxation (40 atoms, 15 k-points, 22 steps): 2.2 min on 16 vCPUs (AMD EPYC)"}, {"method": "RPBE", "program": "our DFT code", "caution": "Some of these results are doubtful; see the notes after them.", "values": {"volume": 46.2, "a": 19.349, "b": 11.237, "c": 18.284, "β": 111.62}, "minus_measured": {"volume": 15.97, "a": 2.273, "b": 0.833, "c": 3.032, "β": -5.2}, "volume_above_measured_percent": 52.8, "vCPU_hours": 0.97, "longest_run": "Our DFT code, RPBE single point with band energies (40 atoms, 9 k-points, bands at 37 k-points): 74 s on 16 vCPUs (Intel Xeon)"}], "GGAs with dispersion forces": [{"method": "BEEF-vdW", "program": "VASP 6.6.1", "values": {"volume": 33.32, "a": 17.618, "b": 10.779, "c": 15.73, "β": 116.84}, "minus_measured": {"volume": 3.09, "a": 0.542, "b": 0.375, "c": 0.478, "β": 0.02}, "volume_above_measured_percent": 10.2}, {"method": "optB86b-vdW", "program": "VASP 6.6.1", "values": {"volume": 29.34, "a": 16.784, "b": 10.454, "c": 14.981, "β": 116.75}, "minus_measured": {"volume": -0.89, "a": -0.292, "b": 0.05, "c": -0.271, "β": -0.07}, "volume_above_measured_percent": -2.9}, {"method": "optB88-vdW", "program": "VASP 6.6.1", "values": {"volume": 29.4, "a": 16.794, "b": 10.467, "c": 14.988, "β": 116.76}, "minus_measured": {"volume": -0.83, "a": -0.282, "b": 0.063, "c": -0.264, "β": -0.06}, "volume_above_measured_percent": -2.7}, {"method": "PBE+D3", "program": "our DFT code", "values": {"volume": 30.16, "a": 16.943, "b": 10.543, "c": 15.126, "β": 116.75}, "minus_measured": {"volume": -0.07, "a": -0.133, "b": 0.139, "c": -0.126, "β": -0.07}, "volume_above_measured_percent": -0.2, "vCPU_hours": 0.5, "longest_run": "Our DFT code, PBE+D3 single point with band energies (40 atoms, 15 k-points, bands at 45 k-points): 24 s on 16 vCPUs (AMD EPYC)"}, {"method": "rev-vdW-DF2", "program": "VASP 6.6.1", "values": {"volume": 29.57, "a": 16.826, "b": 10.482, "c": 15.02, "β": 116.75}, "minus_measured": {"volume": -0.66, "a": -0.25, "b": 0.078, "c": -0.232, "β": -0.07}, "volume_above_measured_percent": -2.2}, {"method": "revPBE+D3", "program": "our DFT code", "values": {"volume": 29.57, "a": 16.799, "b": 10.515, "c": 14.994, "β": 116.74}, "minus_measured": {"volume": -0.66, "a": -0.277, "b": 0.111, "c": -0.258, "β": -0.08}, "volume_above_measured_percent": -2.2, "vCPU_hours": 0.77, "longest_run": "Our DFT code, revPBE+D3 single point with band energies (40 atoms, 15 k-points, bands at 29 k-points): 42 s on 16 vCPUs (AMD EPYC)"}, {"method": "rVV10", "program": "VASP 6.6.1", "values": {"volume": 29.16, "a": 16.747, "b": 10.44, "c": 14.948, "β": 116.79}, "minus_measured": {"volume": -1.07, "a": -0.329, "b": 0.036, "c": -0.304, "β": -0.03}, "volume_above_measured_percent": -3.5}, {"method": "vdW-DF-cx", "program": "VASP 6.6.1", "values": {"volume": 30.93, "a": 17.089, "b": 10.636, "c": 15.232, "β": 116.65}, "minus_measured": {"volume": 0.7, "a": 0.013, "b": 0.232, "c": -0.02, "β": -0.17}, "volume_above_measured_percent": 2.3}, {"method": "vdW-DF2", "program": "VASP 6.6.1", "values": {"volume": 31.69, "a": 17.229, "b": 10.719, "c": 15.381, "β": 116.8}, "minus_measured": {"volume": 1.46, "a": 0.153, "b": 0.315, "c": 0.129, "β": -0.02}, "volume_above_measured_percent": 4.9}, {"method": "vdW-DF3-opt2", "program": "VASP 6.6.1", "values": {"volume": 28.81, "a": 16.673, "b": 10.4, "c": 14.884, "β": 116.77}, "minus_measured": {"volume": -1.42, "a": -0.403, "b": -0.004, "c": -0.368, "β": -0.05}, "volume_above_measured_percent": -4.7}], "meta-GGAs": [{"method": "LAK", "program": "VASP 6.6.1", "values": {"volume": 30.02, "a": 16.902, "b": 10.526, "c": 15.119, "β": 116.75}, "minus_measured": {"volume": -0.21, "a": -0.174, "b": 0.122, "c": -0.133, "β": -0.07}, "volume_above_measured_percent": -0.7}, {"method": "MS2", "program": "VASP 6.6.1", "values": {"volume": 33.79, "a": 17.694, "b": 10.775, "c": 15.862, "β": 116.65}, "minus_measured": {"volume": 3.56, "a": 0.618, "b": 0.371, "c": 0.61, "β": -0.17}, "volume_above_measured_percent": 11.8}, {"method": "revTPSS", "program": "VASP 6.6.1", "caution": "Some of these results are doubtful; see the notes after them.", "values": {"volume": 45.91, "a": 20.144, "b": 11.108, "c": 18.306, "β": 116.29}, "minus_measured": {"volume": 15.68, "a": 3.068, "b": 0.704, "c": 3.054, "β": -0.53}, "volume_above_measured_percent": 51.9}, {"method": "r²SCAN", "program": "our DFT code", "values": {"volume": 32.04, "a": 17.297, "b": 10.714, "c": 15.487, "β": 116.74}, "minus_measured": {"volume": 1.81, "a": 0.221, "b": 0.31, "c": 0.235, "β": -0.08}, "volume_above_measured_percent": 6.0, "vCPU_hours": 0.67, "longest_run": "Our DFT code, r²SCAN relaxation (40 atoms, 15 k-points, 9 steps): 34 s on 16 vCPUs (AMD EPYC)"}, {"method": "r²SCAN", "program": "VASP 6.6.1", "values": {"volume": 31.96, "a": 17.284, "b": 10.711, "c": 15.464, "β": 116.75}, "minus_measured": {"volume": 1.73, "a": 0.208, "b": 0.307, "c": 0.212, "β": -0.07}, "volume_above_measured_percent": 5.7}, {"method": "r²SCAN+D3", "program": "our DFT code", "values": {"volume": 29.71, "a": 16.868, "b": 10.472, "c": 15.071, "β": 116.79}, "minus_measured": {"volume": -0.52, "a": -0.208, "b": 0.068, "c": -0.181, "β": -0.03}, "volume_above_measured_percent": -1.7, "vCPU_hours": 0.83, "longest_run": "Our DFT code, r²SCAN+D3 single point with band energies (40 atoms, 15 k-points, bands at 29 k-points): 45 s on 16 vCPUs (AMD EPYC)"}, {"method": "r²SCAN+D4", "program": "our DFT code", "values": {"volume": 30.06, "a": 16.936, "b": 10.508, "c": 15.135, "β": 116.78}, "minus_measured": {"volume": -0.17, "a": -0.14, "b": 0.104, "c": -0.117, "β": -0.04}, "volume_above_measured_percent": -0.6, "vCPU_hours": 0.78, "longest_run": "Our DFT code, r²SCAN+D4 relaxation (40 atoms, 15 k-points, 8 steps): 42 s on 16 vCPUs (AMD EPYC)"}, {"method": "r²SCAN+rVV10", "program": "our DFT code", "values": {"volume": 29.16, "a": 16.757, "b": 10.417, "c": 14.973, "β": 116.8}, "minus_measured": {"volume": -1.07, "a": -0.319, "b": 0.013, "c": -0.279, "β": -0.02}, "volume_above_measured_percent": -3.5, "vCPU_hours": 0.77, "longest_run": "Our DFT code, r²SCAN+rVV10 single point with band energies (40 atoms, 15 k-points, bands at 29 k-points): 48 s on 16 vCPUs (Intel Xeon)"}, {"method": "r²SCAN-L", "program": "VASP 6.6.1", "values": {"volume": 30.99, "a": 17.109, "b": 10.595, "c": 15.326, "β": 116.81}, "minus_measured": {"volume": 0.76, "a": 0.033, "b": 0.191, "c": 0.074, "β": -0.01}, "volume_above_measured_percent": 2.5}, {"method": "SCAN", "program": "VASP 6.6.1", "values": {"volume": 30.92, "a": 17.035, "b": 10.636, "c": 15.253, "β": 116.5}, "minus_measured": {"volume": 0.69, "a": -0.041, "b": 0.232, "c": 0.001, "β": -0.32}, "volume_above_measured_percent": 2.3}], "hybrid functionals": [{"method": "B3LYP", "program": "our DFT code", "caution": "Some of these results are doubtful; see the notes after them.", "values": {"volume": 103.46}, "minus_measured": {"volume": 73.23}, "volume_above_measured_percent": 242.3, "vCPU_hours": 7.9, "longest_run": "Our DFT code, B3LYP relaxation (40 atoms, 3 k-points, 17 steps): 9.9 min on 32 vCPUs (AMD EPYC)"}, {"method": "HSE06", "program": "our DFT code", "caution": "Some of these results are doubtful; see the notes after them.", "values": {"volume": 39.33, "a": 18.637, "b": 10.575, "c": 17.46, "β": 113.9}, "minus_measured": {"volume": 9.1, "a": 1.561, "b": 0.171, "c": 2.208, "β": -2.92}, "volume_above_measured_percent": 30.1, "vCPU_hours": 3.1, "longest_run": "Our DFT code, HSE06 relaxation (40 atoms, 3 k-points, 11 steps): 2.4 min on 32 vCPUs (Intel Xeon)"}, {"method": "HSE06+D3", "program": "our DFT code", "values": {"volume": 29.18, "a": 16.782, "b": 10.406, "c": 14.979, "β": 116.83}, "minus_measured": {"volume": -1.05, "a": -0.294, "b": 0.002, "c": -0.273, "β": 0.01}, "volume_above_measured_percent": -3.5, "vCPU_hours": 1.8, "longest_run": "Our DFT code, HSE06+D3 relaxation (40 atoms, 4 k-points, 5 steps): 73 s on 32 vCPUs (Intel Xeon)"}, {"method": "HSEsol", "program": "our DFT code", "values": {"volume": 34.01, "a": 17.808, "b": 10.667, "c": 15.973, "β": 116.28}, "minus_measured": {"volume": 3.78, "a": 0.732, "b": 0.263, "c": 0.721, "β": -0.54}, "volume_above_measured_percent": 12.5, "vCPU_hours": 20, "longest_run": "Our DFT code, HSEsol relaxation (40 atoms, 3 k-points, 13 steps): 30 min on 32 vCPUs (Intel Xeon)"}, {"method": "PBE0", "program": "our DFT code", "caution": "Some of these results are doubtful; see the notes after them.", "values": {"volume": 39.42, "a": 18.659, "b": 10.589, "c": 17.476, "β": 114.04}, "minus_measured": {"volume": 9.19, "a": 1.583, "b": 0.185, "c": 2.224, "β": -2.78}, "volume_above_measured_percent": 30.4, "vCPU_hours": 3.5, "longest_run": "Our DFT code, PBE0 relaxation (40 atoms, 3 k-points, 11 steps): 3.7 min on 32 vCPUs (AMD EPYC)"}, {"method": "r²SCAN0", "program": "our DFT code", "values": {"volume": 32.27, "a": 17.378, "b": 10.648, "c": 15.639, "β": 116.87}, "minus_measured": {"volume": 2.04, "a": 0.302, "b": 0.244, "c": 0.387, "β": 0.05}, "volume_above_measured_percent": 6.8, "vCPU_hours": 1.9, "longest_run": "Our DFT code, r²SCAN0 relaxation (40 atoms, 3 k-points, 7 steps): 72 s on 32 vCPUs (AMD EPYC)"}, {"method": "r²SCANh", "program": "our DFT code", "values": {"volume": 32.16, "a": 17.344, "b": 10.673, "c": 15.577, "β": 116.83}, "minus_measured": {"volume": 1.93, "a": 0.268, "b": 0.269, "c": 0.325, "β": 0.01}, "volume_above_measured_percent": 6.4, "vCPU_hours": 2.4, "longest_run": "Our DFT code, r²SCANh relaxation (40 atoms, 3 k-points, 7 steps): 1.8 min on 32 vCPUs (AMD EPYC)"}]}, "without_a_value": [{"methods": ["HSE06 in VASP"], "why": "It gave no result. It was stopped before it finished."}, {"methods": ["AM05 in VASP"], "why": "It gave no result. The electrons did not reach self-consistency."}, {"methods": ["r²SCAN in ABINIT"], "why": "It gave no result. Our own script stopped ABINIT's run of band energies, because its log had been silent for 30 minutes. But ABINIT logs only the first k-point of such a run, so it was probably still working. That is listed as an error, though the stop was ours."}, {"methods": ["OFR2 in VASP"], "why": "Our set-up doesn't run it."}], "notes_on_the_results": {"notes_on_several_methods": [{"methods": ["BLYP", "PBE", "revPBE", "RPBE", "revTPSS", "B3LYP", "HSE06", "PBE0"], "note": "Its relaxation moved far from the starting structure, so its bonding may differ from the real crystal's."}, {"methods": ["BLYP", "PBE", "revPBE", "RPBE", "revTPSS", "B3LYP", "HSE06", "PBE0"], "note": "Its layers, chains or molecules are all but unbound in this functional, so its volume probably depends on where the relaxation stopped."}]}}